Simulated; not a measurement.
{"formula": "Cs2HgSn3Se8", "space_group": "P2_12_12_1", "property": "cell", "units": {"volume": "Å³ per atom", "a": "Å", "b": "Å", "c": "Å"}, "notes": ["The measured volume is a single paper's, mostly at room temperature, and other papers' can differ from it by 1 or 2%.", "A calculated cell leaves out zero-point and thermal expansion, unless its method names them.", "The starting structure is a measured one from the Crystallography Open Database, with 56 atoms in the primitive cell.", "A method without structure_from relaxed the crystal itself. Its time sums all of its runs on this crystal, with any search of magnetic orders. A method with structure_from starts from that ground state, whose runs its time leaves out, and so does one with relaxed_again_from, which then relaxes the crystal by its own method. Runs on elements and free atoms, which many crystals share, are mostly left out too. Machines differ, so like runs' times can differ severalfold. K-points are counted before symmetry."], "caution": "Some of these results are doubtful; see the notes after them.", "measured": [{"quantity": "volume", "value": 33.21, "conditions": "at an unlisted temperature", "source": "Morris et al., Chemistry of Materials, 2013; COD 4001815"}, {"quantity": "a", "value": 7.92, "conditions": "at an unlisted temperature", "source": "Morris et al., Chemistry of Materials, 2013; COD 4001815"}, {"quantity": "b", "value": 12.666, "conditions": "at an unlisted temperature", "source": "Morris et al., Chemistry of Materials, 2013; COD 4001815"}, {"quantity": "c", "value": 18.538, "conditions": "at an unlisted temperature", "source": "Morris et al., Chemistry of Materials, 2013; COD 4001815"}], "calculated": {"the local density approximation": [{"method": "LDA", "program": "our DFT code", "values": {"volume": 30.7, "a": 7.795, "b": 12.151, "c": 18.151}, "minus_measured": {"volume": -2.51, "a": -0.125, "b": -0.515, "c": -0.387}, "volume_above_measured_percent": -7.6, "vCPU_hours": 3.4, "longest_run": "Our DFT code, LDA single point with band energies (56 atoms, 16 k-points, bands at 81 k-points): 4.3 min on 16 vCPUs (AMD EPYC)"}], "GGAs": [{"method": "AM05", "program": "VASP 6.6.1", "values": {"volume": 36.62, "a": 8.073, "b": 13.568, "c": 18.72}, "minus_measured": {"volume": 3.41, "a": 0.153, "b": 0.902, "c": 0.182}, "volume_above_measured_percent": 10.3}, {"method": "BLYP", "program": "our DFT code", "caution": "Some of these results are doubtful; see the notes after them.", "values": {"volume": 44.19}, "minus_measured": {"volume": 10.98}, "volume_above_measured_percent": 33.1, "vCPU_hours": 3.4, "longest_run": "Our DFT code, BLYP single point with band energies (56 atoms, 4 k-points, bands at 69 k-points): 4.1 min on 16 vCPUs (AMD EPYC)"}, {"method": "PBE", "program": "VASP 6.6.1", "values": {"volume": 37.78, "a": 8.173, "b": 13.633, "c": 18.989}, "minus_measured": {"volume": 4.57, "a": 0.253, "b": 0.967, "c": 0.451}, "volume_above_measured_percent": 13.8}, {"method": "PBE", "program": "our DFT code", "values": {"volume": 37.83, "a": 8.181, "b": 13.663, "c": 18.95}, "minus_measured": {"volume": 4.62, "a": 0.261, "b": 0.997, "c": 0.412}, "volume_above_measured_percent": 13.9, "vCPU_hours": 3.5, "longest_run": "Our DFT code, PBE single point with band energies (56 atoms, 6 k-points, bands at 69 k-points): 3.7 min on 16 vCPUs (AMD EPYC)"}, {"method": "PBEsol", "program": "our DFT code", "values": {"volume": 32.85, "a": 7.931, "b": 12.562, "c": 18.465}, "minus_measured": {"volume": -0.36, "a": 0.011, "b": -0.104, "c": -0.073}, "volume_above_measured_percent": -1.1, "vCPU_hours": 3.5, "longest_run": "Our DFT code, PBEsol single point with band energies (56 atoms, 12 k-points, bands at 39 k-points): 3.5 min on 16 vCPUs (Intel Xeon)"}, {"method": "PBEsol", "program": "VASP 6.6.1", "values": {"volume": 32.93, "a": 7.951, "b": 12.536, "c": 18.5}, "minus_measured": {"volume": -0.28, "a": 0.031, "b": -0.13, "c": -0.038}, "volume_above_measured_percent": -0.8}, {"method": "revPBE", "program": "our DFT code", "caution": "Some of these results are doubtful; see the notes after them.", "values": {"volume": 43.59}, "minus_measured": {"volume": 10.38}, "volume_above_measured_percent": 31.3, "vCPU_hours": 3.9, "longest_run": "Our DFT code, revPBE single point with band energies (56 atoms, 4 k-points, bands at 69 k-points): 6.5 min on 16 vCPUs (Intel Xeon)"}, {"method": "RPBE", "program": "our DFT code", "caution": "Some of these results are doubtful; see the notes after them.", "values": {"volume": 44.14}, "minus_measured": {"volume": 10.93}, "volume_above_measured_percent": 32.9, "vCPU_hours": 3.5, "longest_run": "Our DFT code, RPBE single point with band energies (56 atoms, 4 k-points, bands at 69 k-points): 4.0 min on 16 vCPUs (AMD EPYC)"}], "GGAs with dispersion forces": [{"method": "BEEF-vdW", "program": "VASP 6.6.1", "values": {"volume": 38.25, "a": 8.228, "b": 13.614, "c": 19.124}, "minus_measured": {"volume": 5.04, "a": 0.308, "b": 0.948, "c": 0.586}, "volume_above_measured_percent": 15.2}, {"method": "optB86b-vdW", "program": "VASP 6.6.1", "values": {"volume": 33.22, "a": 7.972, "b": 12.567, "c": 18.571}, "minus_measured": {"volume": 0.01, "a": 0.052, "b": -0.099, "c": 0.033}, "volume_above_measured_percent": 0.1}, {"method": "optB88-vdW", "program": "VASP 6.6.1", "values": {"volume": 33.93, "a": 8.02, "b": 12.668, "c": 18.702}, "minus_measured": {"volume": 0.72, "a": 0.1, "b": 0.002, "c": 0.164}, "volume_above_measured_percent": 2.2}, {"method": "PBE+D3", "program": "our DFT code", "values": {"volume": 33.07, "a": 7.954, "b": 12.554, "c": 18.543}, "minus_measured": {"volume": -0.14, "a": 0.034, "b": -0.112, "c": 0.005}, "volume_above_measured_percent": -0.4, "vCPU_hours": 2.9, "longest_run": "Our DFT code, PBE+D3 single point (56 atoms, 6 k-points, spin-polarised): 2.4 min on 16 vCPUs (Intel Xeon)"}, {"method": "rev-vdW-DF2", "program": "VASP 6.6.1", "values": {"volume": 33.47, "a": 7.99, "b": 12.603, "c": 18.613}, "minus_measured": {"volume": 0.26, "a": 0.07, "b": -0.063, "c": 0.075}, "volume_above_measured_percent": 0.8}, {"method": "revPBE+D3", "program": "our DFT code", "values": {"volume": 32.66, "a": 7.926, "b": 12.472, "c": 18.501}, "minus_measured": {"volume": -0.55, "a": 0.006, "b": -0.194, "c": -0.037}, "volume_above_measured_percent": -1.6, "vCPU_hours": 2.8, "longest_run": "Our DFT code, revPBE+D3 single point with band energies (56 atoms, 12 k-points, bands at 40 k-points): 2.7 min on 16 vCPUs (AMD EPYC)"}, {"method": "rVV10", "program": "VASP 6.6.1", "values": {"volume": 34.16, "a": 8.051, "b": 12.648, "c": 18.785}, "minus_measured": {"volume": 0.95, "a": 0.131, "b": -0.018, "c": 0.247}, "volume_above_measured_percent": 2.9}, {"method": "vdW-DF-cx", "program": "VASP 6.6.1", "values": {"volume": 32.62, "a": 7.918, "b": 12.488, "c": 18.473}, "minus_measured": {"volume": -0.59, "a": -0.002, "b": -0.178, "c": -0.065}, "volume_above_measured_percent": -1.8}, {"method": "vdW-DF2", "program": "VASP 6.6.1", "values": {"volume": 38.05, "a": 8.281, "b": 13.259, "c": 19.408}, "minus_measured": {"volume": 4.84, "a": 0.361, "b": 0.593, "c": 0.87}, "volume_above_measured_percent": 14.6}, {"method": "vdW-DF3-opt2", "program": "VASP 6.6.1", "values": {"volume": 32.97, "a": 7.958, "b": 12.511, "c": 18.544}, "minus_measured": {"volume": -0.24, "a": 0.038, "b": -0.155, "c": 0.006}, "volume_above_measured_percent": -0.7}], "meta-GGAs": [{"method": "LAK", "program": "VASP 6.6.1", "values": {"volume": 36.42, "a": 8.166, "b": 13.114, "c": 19.046}, "minus_measured": {"volume": 3.21, "a": 0.246, "b": 0.448, "c": 0.508}, "volume_above_measured_percent": 9.7}, {"method": "MS2", "program": "VASP 6.6.1", "values": {"volume": 35.35, "a": 8.064, "b": 13.091, "c": 18.751}, "minus_measured": {"volume": 2.14, "a": 0.144, "b": 0.425, "c": 0.213}, "volume_above_measured_percent": 6.4}, {"method": "r²SCAN", "program": "our DFT code", "values": {"volume": 35.41, "a": 8.067, "b": 13.093, "c": 18.776}, "minus_measured": {"volume": 2.2, "a": 0.147, "b": 0.427, "c": 0.238}, "volume_above_measured_percent": 6.6, "vCPU_hours": 2.1, "longest_run": "Our DFT code, r²SCAN single point with band energies (56 atoms, 6 k-points, bands at 28 k-points): 1.9 min on 16 vCPUs (AMD EPYC)"}, {"method": "r²SCAN", "program": "VASP 6.6.1", "values": {"volume": 35.34, "a": 8.057, "b": 13.086, "c": 18.77}, "minus_measured": {"volume": 2.13, "a": 0.137, "b": 0.42, "c": 0.232}, "volume_above_measured_percent": 6.4}, {"method": "r²SCAN", "program": "ABINIT 10.8.3", "values": {"volume": 35.39, "a": 8.06, "b": 13.096, "c": 18.777}, "minus_measured": {"volume": 2.18, "a": 0.14, "b": 0.43, "c": 0.239}, "volume_above_measured_percent": 6.6}, {"method": "r²SCAN+D3", "program": "our DFT code", "values": {"volume": 33.73, "a": 7.984, "b": 12.709, "c": 18.613}, "minus_measured": {"volume": 0.52, "a": 0.064, "b": 0.043, "c": 0.075}, "volume_above_measured_percent": 1.6, "vCPU_hours": 2.2, "longest_run": "Our DFT code, r²SCAN+D3 single point with band energies (56 atoms, 6 k-points, bands at 28 k-points): 2.9 min on 16 vCPUs (AMD EPYC)"}, {"method": "r²SCAN+D4", "program": "our DFT code", "values": {"volume": 34.19, "a": 8.01, "b": 12.807, "c": 18.663}, "minus_measured": {"volume": 0.98, "a": 0.09, "b": 0.141, "c": 0.125}, "volume_above_measured_percent": 2.9, "vCPU_hours": 2.3, "longest_run": "Our DFT code, r²SCAN+D4 relaxation (56 atoms, 6 k-points, 7 steps): 2.2 min on 16 vCPUs (AMD EPYC)"}, {"method": "r²SCAN+rVV10", "program": "our DFT code", "values": {"volume": 33.37, "a": 7.962, "b": 12.639, "c": 18.569}, "minus_measured": {"volume": 0.16, "a": 0.042, "b": -0.027, "c": 0.031}, "volume_above_measured_percent": 0.5, "vCPU_hours": 2.7, "longest_run": "Our DFT code, r²SCAN+rVV10 single point (56 atoms, 6 k-points, spin-polarised): 2.9 min on 16 vCPUs (Intel Xeon)"}], "hybrid functionals": [{"method": "B3LYP", "program": "our DFT code", "caution": "Some of these results are doubtful; see the notes after them.", "values": {"volume": 42.01}, "minus_measured": {"volume": 8.8}, "volume_above_measured_percent": 26.5, "vCPU_hours": 7.9, "longest_run": "Our DFT code, B3LYP relaxation (56 atoms, 2 k-points, 17 steps): 4.9 min on 32 vCPUs (AMD EPYC)"}, {"method": "HSE06", "program": "our DFT code", "values": {"volume": 37.11, "a": 8.111, "b": 13.621, "c": 18.808}, "minus_measured": {"volume": 3.9, "a": 0.191, "b": 0.955, "c": 0.27}, "volume_above_measured_percent": 11.7, "vCPU_hours": 13, "longest_run": "Our DFT code, HSE06 single point with band energies (56 atoms, 4 k-points, bands at 2 k-points): 6.6 min on 32 vCPUs (AMD EPYC)"}, {"method": "HSE06+D3", "program": "our DFT code", "values": {"volume": 31.8, "a": 7.868, "b": 12.348, "c": 18.328}, "minus_measured": {"volume": -1.41, "a": -0.052, "b": -0.318, "c": -0.21}, "volume_above_measured_percent": -4.3, "vCPU_hours": 7.1, "longest_run": "Our DFT code, r²SCAN+rVV10 relaxation (56 atoms, 32 k-points, 8 steps): 3.9 min on 16 vCPUs (AMD EPYC)"}, {"method": "HSEsol", "program": "our DFT code", "values": {"volume": 33.68, "a": 7.967, "b": 12.799, "c": 18.494}, "minus_measured": {"volume": 0.47, "a": 0.047, "b": 0.133, "c": -0.044}, "volume_above_measured_percent": 1.4, "vCPU_hours": 355, "longest_run": "Our DFT code, HSEsol single point with band energies, unfinished (56 atoms, 4 k-points, bands at 3 k-points): 10 h on 32 vCPUs (AMD EPYC)"}, {"method": "PBE0", "program": "our DFT code", "values": {"volume": 36.95, "a": 8.106, "b": 13.59, "c": 18.785}, "minus_measured": {"volume": 3.74, "a": 0.186, "b": 0.924, "c": 0.247}, "volume_above_measured_percent": 11.3, "vCPU_hours": 11, "longest_run": "Our DFT code, r²SCAN relaxation (56 atoms, 24 k-points, 7 steps): 6.0 min on 16 vCPUs (Intel Xeon)"}, {"method": "r²SCAN0", "program": "our DFT code", "values": {"volume": 35.2, "a": 8.03, "b": 13.144, "c": 18.678}, "minus_measured": {"volume": 1.99, "a": 0.11, "b": 0.478, "c": 0.14}, "volume_above_measured_percent": 6.0, "vCPU_hours": 10, "longest_run": "Our DFT code, r²SCAN0 single point with band energies (56 atoms, 4 k-points, bands at 3 k-points): 7.1 min on 32 vCPUs (Intel Xeon)"}, {"method": "r²SCANh", "program": "our DFT code", "values": {"volume": 35.32, "a": 8.048, "b": 13.118, "c": 18.737}, "minus_measured": {"volume": 2.11, "a": 0.128, "b": 0.452, "c": 0.199}, "volume_above_measured_percent": 6.4, "vCPU_hours": 9.0, "longest_run": "Our DFT code, r²SCANh single point with band energies (56 atoms, 4 k-points, bands at 3 k-points): 4.2 min on 32 vCPUs (AMD EPYC)"}]}, "without_a_value": [{"methods": ["HSE06 in VASP"], "why": "It gave no result. The cell is over our size limit for HSE06 in VASP, which counts its volume, electrons and k-points."}, {"methods": ["SCAN in VASP"], "why": "It gave no result. It was stopped before it finished."}, {"methods": ["revTPSS in VASP"], "why": "Our set-up doesn't run it."}, {"methods": ["r²SCAN-L in VASP"], "why": "Our set-up doesn't run it."}, {"methods": ["OFR2 in VASP"], "why": "Our set-up doesn't run it."}], "notes_on_the_results": {"notes_on_several_methods": [{"methods": ["BLYP", "revPBE", "RPBE", "B3LYP"], "note": "Its relaxation moved far from the starting structure, so its bonding may differ from the real crystal's."}]}}